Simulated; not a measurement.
{"formula": "CoTiO3", "space_group": "R-3", "property": "formation and cohesive energy", "units": {"formation energy": "eV per atom", "cohesive energy": "eV per atom"}, "notes": ["A measured enthalpy of formation is usually for about 298 K, and from the elements in their standard states. It includes zero-point motion and the heat that the compound and its elements take up from 0 K, which a calculated formation energy leaves out.", "The measured volume is a single paper's, mostly at room temperature, and other papers' can differ from it by 1 or 2%.", "The starting structure is a measured one from the Crystallography Open Database, with 10 atoms in the primitive cell.", "The ground states with a U are in PBE+U (U = 3.32 eV on Co) and r²SCAN+U (U = 2.3 eV on Co and 1.4 eV on Ti).", "Each ground state has the lowest of a few collinear magnetic orders, which needn't be the real crystal's.", "A method without structure_from relaxed the crystal itself. Its time sums all of its runs on this crystal, with any search of magnetic orders. A method with structure_from starts from that ground state, whose runs its time leaves out, and so does one with relaxed_again_from, which then relaxes the crystal by its own method. Runs on elements and free atoms, which many crystals share, are mostly left out too. Machines differ, so like runs' times can differ severalfold. K-points are counted before symmetry."], "notes_on_several_methods": [{"methods": ["PBEsol", "optB86b-vdW", "rev-vdW-DF2", "vdW-DF-cx", "vdW-DF3-opt2"], "note": "The ground state's runs didn't search the filling of the open d or f shell, so a state of lower energy, perhaps with a gap, may have been missed."}], "measured": [{"quantity": "enthalpy of formation", "value": -2.503, "conditions": "at room temperature, taken here to be of the form with space group R-3", "source": "quoted by Friedrich et al., arXiv:1811.08952, 2018"}, {"quantity": "cohesive energy", "value": 5.92, "conditions": "as an enthalpy, which we made from the first enthalpy of formation above and the elements' measured enthalpies of atomisation at 298 K", "source": "for the elements, McBride et al., NASA Glenn Coefficients for Calculating Thermodynamic Properties of Individual Species, 2002; Cox et al., CODATA Key Values for Thermodynamics, 1989", "remark": "Vibrations, and the free atoms' spin–orbit coupling, usually put such a value below the cohesive energy that is calculated without them, most of all with light or with heavy elements."}], "calculated": {"learned potentials": [{"method": "PET-OMATPES (a learned potential that was trained on r²SCAN), at its own relaxed structure and not DFT's", "program": "UPET 0.3.1; MACE 0.3.16; ASE 3.30", "values": {"formation energy": -2.423}, "minus_measured": {"formation energy": 0.08}, "vCPU_hours": 0.59, "longest_run": "The learned potentials MACE-MPA-0, PET-MAD, PET-OMat and PET-OMATPES, relaxation in each (48 atoms): 54 s on 4 vCPUs (AMD EPYC)"}], "the local density approximation": [], "GGAs": [{"method": "BLYP", "program": "our DFT code", "values": {"formation energy": -2.22}, "minus_measured": {"formation energy": 0.283}, "volume_above_measured_percent": 4.1, "magnetic_order": "antiferromagnetic", "vCPU_hours": 2.2, "longest_run": "Our DFT code, BLYP relaxation (10 atoms, 432 k-points, spin-polarised, 12 steps): 2.7 min on 16 vCPUs (Intel Xeon)"}, {"method": "PBE", "program": "VASP 6.6.1", "values": {"formation energy": -2.085}, "minus_measured": {"formation energy": 0.418}, "volume_above_measured_percent": 0.5, "magnetic_order": "antiferromagnetic"}, {"method": "PBE", "program": "our DFT code", "values": {"formation energy": -2.079}, "minus_measured": {"formation energy": 0.424}, "volume_above_measured_percent": 0.5, "magnetic_order": "antiferromagnetic", "vCPU_hours": 1.6, "longest_run": "Our DFT code, PBE single point with band energies (20 atoms, 500 k-points, bands at 119 k-points, spin-polarised): 82 s on 16 vCPUs (Intel Xeon)"}, {"method": "PBEsol", "program": "our DFT code", "values": {"formation energy": -2.133}, "minus_measured": {"formation energy": 0.37}, "volume_above_measured_percent": -4.0, "magnetic_order": "antiferromagnetic", "vCPU_hours": 5.0, "longest_run": "Our DFT code, PBEsol relaxation (40 atoms, 120 k-points, spin-polarised, 8 steps): 6.2 min on 16 vCPUs (Intel Xeon)"}, {"method": "PBEsol", "program": "VASP 6.6.1", "values": {"formation energy": -2.143}, "minus_measured": {"formation energy": 0.36}, "volume_above_measured_percent": -3.8, "magnetic_order": "antiferromagnetic, undecided"}, {"method": "revPBE", "program": "our DFT code", "values": {"formation energy": -1.945}, "minus_measured": {"formation energy": 0.558}, "volume_above_measured_percent": 2.9, "magnetic_order": "antiferromagnetic", "vCPU_hours": 1.3, "longest_run": "Our DFT code, revPBE relaxation (10 atoms, 432 k-points, spin-polarised, 9 steps): 2.2 min on 16 vCPUs (Intel Xeon)"}, {"method": "RPBE", "program": "our DFT code", "values": {"formation energy": -1.939}, "minus_measured": {"formation energy": 0.564}, "volume_above_measured_percent": 3.9, "magnetic_order": "antiferromagnetic", "vCPU_hours": 1.1, "longest_run": "Our DFT code, RPBE relaxation (10 atoms, 432 k-points, spin-polarised, 9 steps): 82 s on 16 vCPUs (Intel Xeon)"}], "GGAs with dispersion forces": [{"method": "BEEF-vdW", "program": "VASP 6.6.1", "values": {"formation energy": -2.118}, "minus_measured": {"formation energy": 0.385}, "volume_above_measured_percent": 2.5, "magnetic_order": "antiferromagnetic"}, {"method": "optB86b-vdW", "program": "VASP 6.6.1", "values": {"formation energy": -2.255}, "minus_measured": {"formation energy": 0.248}, "volume_above_measured_percent": -1.9, "magnetic_order": "antiferromagnetic, undecided"}, {"method": "optB88-vdW", "program": "VASP 6.6.1", "values": {"formation energy": -2.35}, "minus_measured": {"formation energy": 0.153}, "volume_above_measured_percent": -0.5, "magnetic_order": "antiferromagnetic"}, {"method": "PBE+D3", "program": "our DFT code", "caution": "Some of these results are doubtful; see the notes after them.", "values": {"formation energy": -2.099}, "minus_measured": {"formation energy": 0.404}, "volume_above_measured_percent": -1.6, "magnetic_order": "antiferromagnetic", "vCPU_hours": 1.4, "longest_run": "Our DFT code, PBE+D3 single point with band energies (20 atoms, 500 k-points, bands at 119 k-points, spin-polarised): 49 s on 16 vCPUs (Intel Xeon)", "notes_on_the_results": {"notes": ["D3's coefficients change steeply with this crystal's size, which may have given it a false cell, energy, modulus or magnetic order."]}}, {"method": "rev-vdW-DF2", "program": "VASP 6.6.1", "values": {"formation energy": -2.242}, "minus_measured": {"formation energy": 0.261}, "volume_above_measured_percent": -1.6, "magnetic_order": "antiferromagnetic, undecided"}, {"method": "revPBE+D3", "program": "our DFT code", "caution": "Some of these results are doubtful; see the notes after them.", "values": {"formation energy": -2.018}, "minus_measured": {"formation energy": 0.485}, "volume_above_measured_percent": 0.3, "magnetic_order": "antiferromagnetic", "vCPU_hours": 1.6, "longest_run": "Our DFT code, revPBE+D3 relaxation (10 atoms, 432 k-points, spin-polarised, 22 steps): 4.4 min on 16 vCPUs (Intel Xeon)", "notes_on_the_results": {"notes": ["D3's coefficients change steeply with this crystal's size, which may have given it a false cell, energy, modulus or magnetic order."]}}, {"method": "rVV10", "program": "VASP 6.6.1", "values": {"formation energy": -2.296}, "minus_measured": {"formation energy": 0.207}, "volume_above_measured_percent": 1.7, "magnetic_order": "antiferromagnetic"}, {"method": "vdW-DF-cx", "program": "VASP 6.6.1", "values": {"formation energy": -2.193}, "minus_measured": {"formation energy": 0.31}, "volume_above_measured_percent": -3.0, "magnetic_order": "antiferromagnetic, undecided"}, {"method": "vdW-DF2", "program": "VASP 6.6.1", "values": {"formation energy": -2.433}, "minus_measured": {"formation energy": 0.07}, "volume_above_measured_percent": 6.6, "magnetic_order": "antiferromagnetic"}, {"method": "vdW-DF3-opt2", "program": "VASP 6.6.1", "values": {"formation energy": -2.274}, "minus_measured": {"formation energy": 0.229}, "volume_above_measured_percent": -2.1, "magnetic_order": "antiferromagnetic, undecided"}, {"method": "BEEF-vdW, with its ensemble's spread", "program": "VASP 6.6.1", "relaxed_again_from": "r²SCAN+U", "magnetic_order_of_its_ground_state": "antiferromagnetic", "uncertainty_of_the_calculation": {"formation energy": 0.27}, "values": {"formation energy": -2.118}, "minus_measured": {"formation energy": 0.385}}], "meta-GGAs": [{"method": "LAK", "program": "VASP 6.6.1", "values": {"formation energy": -2.565}, "minus_measured": {"formation energy": -0.062}, "volume_above_measured_percent": 1.9, "magnetic_order": "antiferromagnetic", "notes_on_the_results": {"notes": ["Its formation energy is from ferromagnetic fcc Co (space group Fm-3m; LAK puts this form 66 meV per atom lower than hcp Co), ω-Ti (space group P6/mmm, ferrimagnetic in LAK, unlike the real metal; LAK puts this form 16 meV per atom lower than hcp Ti) and O₂ molecules."]}}, {"method": "MS2", "program": "VASP 6.6.1", "values": {"formation energy": -2.348}, "minus_measured": {"formation energy": 0.155}, "volume_above_measured_percent": -1.0, "magnetic_order": "antiferromagnetic", "notes_on_the_results": {"notes": ["Its formation energy is from ferromagnetic fcc Co (space group Fm-3m, not its usual form), hcp Ti (space group P6_3/mmc) and O₂ molecules."]}}, {"method": "revTPSS", "program": "VASP 6.6.1", "notes": ["In our tests this functional took one or more elements, which it isn't run on, to energies that seem too low by over 0.1 eV per atom. A compound could do the same."], "values": {"formation energy": -2.155}, "minus_measured": {"formation energy": 0.348}, "volume_above_measured_percent": -0.8, "magnetic_order": "antiferromagnetic"}, {"method": "r²SCAN", "program": "our DFT code", "values": {"formation energy": -2.466, "cohesive energy": 6.05}, "minus_measured": {"formation energy": 0.037, "cohesive energy": 0.13}, "volume_above_measured_percent": -1.1, "magnetic_order": "antiferromagnetic", "vCPU_hours": 0.72, "longest_run": "Our DFT code, r²SCAN single point (20 atoms, 32 k-points, spin-polarised, light settings): 60 s on 4 vCPUs (Intel Xeon)", "notes_on_the_results": {"notes": ["Its formation energy is from ferromagnetic fcc Co (space group Fm-3m, lower in r²SCAN than its usual form), ω-Ti (space group P6/mmm, lower in r²SCAN than its usual form) and O₂ molecules."]}}, {"method": "r²SCAN", "program": "VASP 6.6.1", "values": {"formation energy": -2.482, "cohesive energy": 6.04}, "minus_measured": {"formation energy": 0.021, "cohesive energy": 0.12}, "volume_above_measured_percent": -1.1, "magnetic_order": "antiferromagnetic", "notes_on_the_results": {"notes": ["Its formation energy is from ferromagnetic fcc Co (space group Fm-3m, lower in r²SCAN than its usual form), ω-Ti (space group P6/mmm, lower in r²SCAN than its usual form) and O₂ molecules."]}}, {"method": "r²SCAN", "program": "ABINIT 10.8.3", "notes": ["With this program's PAW files, the formation energies of some oxides, nitrides and fluorides lay 0.04 to 0.07 eV per atom from another program's in tests."], "values": {"formation energy": -2.464}, "minus_measured": {"formation energy": 0.039}, "volume_above_measured_percent": -0.8, "magnetic_order": "antiferromagnetic", "notes_on_the_results": {"notes": ["Its formation energy is from ferromagnetic fcc Co (space group Fm-3m, lower in r²SCAN than its usual form), ω-Ti (space group P6/mmm, lower in r²SCAN than its usual form) and O₂ molecules."]}}, {"method": "r²SCAN+D3", "program": "our DFT code", "values": {"formation energy": -2.479}, "minus_measured": {"formation energy": 0.024}, "volume_above_measured_percent": -2.0, "magnetic_order": "antiferromagnetic", "vCPU_hours": 0.73, "longest_run": "Our DFT code, r²SCAN+D3 relaxation (10 atoms, 98 k-points, spin-polarised, 8 steps): 40 s on 16 vCPUs (Intel Xeon)"}, {"method": "r²SCAN+D4", "program": "our DFT code", "values": {"formation energy": -2.512}, "minus_measured": {"formation energy": -0.009}, "volume_above_measured_percent": -1.8, "magnetic_order": "antiferromagnetic", "vCPU_hours": 1.1, "longest_run": "Our DFT code, r²SCAN+D4 single point (20 atoms, 32 k-points, spin-polarised, light settings): 63 s on 4 vCPUs (Intel Xeon)"}, {"method": "r²SCAN+rVV10", "program": "our DFT code", "values": {"formation energy": -2.515, "cohesive energy": 6.21}, "minus_measured": {"formation energy": -0.012, "cohesive energy": 0.29}, "volume_above_measured_percent": -2.0, "magnetic_order": "antiferromagnetic", "vCPU_hours": 1.4, "longest_run": "Our DFT code, r²SCAN+rVV10 relaxation (10 atoms, 98 k-points, spin-polarised, 8 steps): 76 s on 16 vCPUs (Intel Xeon)", "notes_on_the_results": {"notes": ["Its formation energy is from ferromagnetic fcc Co (space group Fm-3m, lower in r²SCAN+rVV10 than its usual form), ω-Ti (space group P6/mmm, lower in r²SCAN+rVV10 than its usual form) and O₂ molecules."]}}], "functionals with a Hubbard U": [{"method": "PBE+U", "program": "our DFT code", "is_fitted_to_such_measurements": true, "notes": ["The reference energies of O₂, F₂, Cl₂ and each metal with a U, and most values of U, were fitted to measured formation enthalpies, which may have included this crystal's."], "values": {"formation energy": -2.535}, "minus_measured": {"formation energy": -0.032}, "volume_above_measured_percent": 3.0, "magnetic_order": "antiferromagnetic", "vCPU_hours": 0.65, "longest_run": "Our DFT code, PBE+U relaxation (10 atoms, 98 k-points, spin-polarised, 8 steps): 54 s on 4 vCPUs (Intel Xeon)"}, {"method": "r²SCAN+U", "program": "our DFT code", "is_fitted_to_such_measurements": true, "notes": ["The reference energies of O₂, F₂, Cl₂ and each metal with a U, and most values of U, were fitted to measured formation enthalpies, which may have included this crystal's."], "values": {"formation energy": -2.508}, "minus_measured": {"formation energy": -0.005}, "volume_above_measured_percent": 0.4, "magnetic_order": "antiferromagnetic", "vCPU_hours": 1.1, "longest_run": "Our DFT code, r²SCAN+U single point (20 atoms, 32 k-points, spin-polarised, light settings): 68 s on 4 vCPUs (Intel Xeon)"}], "hybrid functionals": [{"method": "B3LYP", "program": "our DFT code", "values": {}, "minus_measured": {}, "volume_above_measured_percent": 2.2, "magnetic_order": "antiferromagnetic", "vCPU_hours": 14, "longest_run": "Our DFT code, B3LYP relaxation (20 atoms, 32 k-points, spin-polarised, 7 steps): 25 min on 16 vCPUs (Intel Xeon)"}, {"method": "HSE06", "program": "our DFT code", "values": {"formation energy": -2.542}, "minus_measured": {"formation energy": -0.039}, "volume_above_measured_percent": -0.5, "magnetic_order": "antiferromagnetic", "vCPU_hours": 5.8, "longest_run": "Our DFT code, HSE06 relaxation (20 atoms, 32 k-points, spin-polarised, 6 steps): 6.6 min on 16 vCPUs (Intel Xeon)", "notes_on_the_results": {"notes": ["Its formation energy is from ferromagnetic fcc Co (space group Fm-3m; HSE06 puts this form 146 meV per atom lower than hcp Co), ω-Ti (space group P6/mmm, ferrimagnetic in the lowest state that our search found in HSE06, unlike the real metal; HSE06 puts this form 38 meV per atom lower than hcp Ti) and O₂ molecules."]}}, {"method": "HSE06+D3", "program": "our DFT code", "caution": "Some of these results are doubtful; see the notes after them.", "values": {"formation energy": -2.535}, "minus_measured": {"formation energy": -0.032}, "volume_above_measured_percent": -2.6, "magnetic_order": "antiferromagnetic", "vCPU_hours": 13, "longest_run": "Our DFT code, HSE06+D3 relaxation (20 atoms, 32 k-points, spin-polarised, 6 steps): 26 min on 16 vCPUs (Intel Xeon)", "notes_on_the_results": {"notes": ["Its formation energy is from ferromagnetic fcc Co (space group Fm-3m; HSE06+D3 puts this form 180 meV per atom lower than hcp Co), ω-Ti (space group P6/mmm, ferrimagnetic in the lowest state that our search found in HSE06+D3, unlike the real metal; HSE06+D3 puts this form 37 meV per atom lower than hcp Ti) and O₂ molecules.", "D3's coefficients change steeply with this crystal's size, which may have given it a false cell, energy, modulus or magnetic order."]}}, {"method": "HSEsol", "program": "our DFT code", "values": {"formation energy": -2.592}, "minus_measured": {"formation energy": -0.089}, "volume_above_measured_percent": -3.2, "magnetic_order": "antiferromagnetic", "vCPU_hours": 7.7, "longest_run": "Our DFT code, HSEsol relaxation (20 atoms, 32 k-points, spin-polarised, 6 steps): 17 min on 16 vCPUs (Intel Xeon)", "notes_on_the_results": {"notes": ["Its formation energy is from ferromagnetic fcc Co (space group Fm-3m; HSEsol puts this form 172 meV per atom lower than hcp Co), ω-Ti (space group P6/mmm, ferrimagnetic in the lowest state that our search found in HSEsol, unlike the real metal; HSEsol puts this form 27 meV per atom lower than hcp Ti) and O₂ molecules."]}}, {"method": "PBE0", "program": "our DFT code", "values": {}, "minus_measured": {}, "volume_above_measured_percent": -0.5, "magnetic_order": "antiferromagnetic", "vCPU_hours": 6.3, "longest_run": "Our DFT code, PBE0 relaxation (20 atoms, 32 k-points, spin-polarised, 6 steps): 5.8 min on 16 vCPUs (AMD EPYC)"}, {"method": "r²SCAN0", "program": "our DFT code", "values": {}, "minus_measured": {}, "volume_above_measured_percent": -1.6, "magnetic_order": "antiferromagnetic", "vCPU_hours": 7.1, "longest_run": "Our DFT code, r²SCAN0 relaxation (20 atoms, 32 k-points, spin-polarised, 6 steps): 6.7 min on 16 vCPUs (Intel Xeon)", "notes_on_the_results": {"notes": ["Its formation energy is from hcp Co (space group P6_3/mmc, antiferromagnetic in the lowest state that our search found in r²SCAN0, unlike the real metal), ω-Ti (space group P6/mmm; r²SCAN0 puts this form 25 meV per atom lower than hcp Ti) and O₂ molecules."]}}, {"method": "r²SCANh", "program": "our DFT code", "values": {}, "minus_measured": {}, "volume_above_measured_percent": -1.2, "magnetic_order": "antiferromagnetic", "vCPU_hours": 4.4, "longest_run": "Our DFT code, r²SCANh relaxation (20 atoms, 32 k-points, spin-polarised, 4 steps): 3.8 min on 16 vCPUs (AMD EPYC)"}]}, "without_a_value": [{"methods": ["AM05 in VASP"], "why": "It ran, and gave no value of this that we count. Its report says: Elemental O couldn't be calculated in AM05, so there is no formation energy."}, {"methods": ["SCAN in VASP"], "why": "Our set-up doesn't run it."}, {"methods": ["r²SCAN-L in VASP"], "why": "Our set-up doesn't run it."}, {"methods": ["OFR2 in VASP"], "why": "Our set-up doesn't run it."}, {"methods": ["AFQMC on cohesion"], "why": "Our set-up doesn't run it: As it's set up here, AFQMC walks closed shells at one k-point, so it takes only an insulator without moments, and this crystal isn't one."}, {"methods": ["diffusion Monte Carlo on cohesion"], "why": "Our set-up doesn't run it: As it's set up here, diffusion Monte Carlo takes only an insulator without moments, and this crystal isn't one."}, {"methods": ["the RPA on formation and cohesion"], "why": "It gave no result. On the k-mesh that its cell needs, one of the RPA's runs could outlast the 20 hours on 32 vCPUs that a run is given here."}]}